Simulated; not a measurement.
{"formula": "CoTiO3", "space_group": "R-3", "property": "permittivity and refractive index", "units": {}, "notes": ["A static permittivity can change greatly with temperature where a phonon is soft.", "The starting structure is a measured one from the Crystallography Open Database, with 10 atoms in the primitive cell.", "The ground states with a U are in PBE+U (U = 3.32 eV on Co) and r²SCAN+U (U = 2.3 eV on Co and 1.4 eV on Ti).", "Each ground state has the lowest of a few collinear magnetic orders, which needn't be the real crystal's.", "A method without structure_from relaxed the crystal itself. Its time sums all of its runs on this crystal, with any search of magnetic orders. A method with structure_from starts from that ground state, whose runs its time leaves out, and so does one with relaxed_again_from, which then relaxes the crystal by its own method. Runs on elements and free atoms, which many crystals share, are mostly left out too. Machines differ, so like runs' times can differ severalfold. K-points are counted before symmetry."], "measured": [{"quantity": "static permittivity", "value": 18.96, "conditions": "extrapolated from the paramagnet at 40 to 85 K, for 0 K, from the capacitance at 1 kHz, on a polycrystal", "source": "Harada et al., Physical Review B, 2016"}, {"quantity": "static permittivity along c", "value": 12.67, "conditions": "along c, at room temperature, by far-infrared reflectivity, on a single crystal", "source": "Dubrovin et al., arXiv:2008.05237, 2020"}, {"quantity": "static permittivity in the basal plane", "value": 23.83, "conditions": "in the basal plane, at room temperature, by far-infrared reflectivity, on a single crystal", "source": "Dubrovin et al., arXiv:2008.05237, 2020"}, {"quantity": "electronic permittivity along c", "value": 4.08, "conditions": "along c, at room temperature, by far-infrared reflectivity, on a single crystal", "source": "Dubrovin et al., arXiv:2008.05237, 2020"}, {"quantity": "electronic permittivity in the basal plane", "value": 5.18, "conditions": "in the basal plane, at room temperature, by far-infrared reflectivity, on a single crystal", "source": "Dubrovin et al., arXiv:2008.05237, 2020"}], "calculated": {"GGAs": [{"method": "BLYP", "program": "our DFT code", "structure_from": "BLYP", "calculation": "the dielectric response", "magnetic_order_of_its_ground_state": "antiferromagnetic", "caution": "Some of these results are doubtful; see the notes after them.", "values": {"static permittivity": 32.4, "static permittivity along c": 23.3, "static permittivity in the basal plane": 36.9, "electronic permittivity along c": 8.24, "electronic permittivity in the basal plane": 15.3}, "details": {"static permittivity": "a mean over directions, with 36.9 along a and 23.3 along c of the calculated R-3 cell"}, "minus_measured": {"static permittivity": 13.4, "static permittivity along c": 10.6, "static permittivity in the basal plane": 13.1, "electronic permittivity along c": 4.16, "electronic permittivity in the basal plane": 10.1}, "vCPU_hours": 17, "longest_run": "Our DFT code, BLYP DFPT Γ-point phonons, permittivity and Born charges with their ground state (20 atoms, 242 k-points, 968-point k-mesh for the field's response in a reduced basis, spin-polarised): 31 min on 32 vCPUs (AMD EPYC)", "notes_on_the_results": {"notes": ["In BLYP, whose gaps are usually too narrow, the least direct gap is only 0.35 eV, so the index and the figures that follow from it may be too large."]}}, {"method": "revPBE", "program": "our DFT code", "structure_from": "revPBE", "calculation": "the dielectric response", "magnetic_order_of_its_ground_state": "antiferromagnetic", "caution": "Some of these results are doubtful; see the notes after them.", "values": {"static permittivity": 31.7, "static permittivity along c": 23.4, "static permittivity in the basal plane": 35.9, "electronic permittivity along c": 8.18, "electronic permittivity in the basal plane": 14.3}, "details": {"static permittivity": "a mean over directions, with 35.9 along a and 23.4 along c of the calculated R-3 cell"}, "minus_measured": {"static permittivity": 12.7, "static permittivity along c": 10.7, "static permittivity in the basal plane": 12.1, "electronic permittivity along c": 4.1, "electronic permittivity in the basal plane": 9.1}, "vCPU_hours": 6.6, "longest_run": "Our DFT code, revPBE DFPT Γ-point phonons, permittivity and Born charges with their ground state (20 atoms, 242 k-points, 968-point k-mesh for the field's response in a reduced basis, spin-polarised): 12 min on 32 vCPUs (AMD EPYC)", "notes_on_the_results": {"notes": ["In revPBE, whose gaps are usually too narrow, the least direct gap is only 0.40 eV, so the index and the figures that follow from it may be too large."]}}, {"method": "RPBE", "program": "our DFT code", "structure_from": "RPBE", "calculation": "the dielectric response", "magnetic_order_of_its_ground_state": "antiferromagnetic", "caution": "Some of these results are doubtful; see the notes after them.", "values": {"static permittivity": 31.4, "static permittivity along c": 23.8, "static permittivity in the basal plane": 35.2, "electronic permittivity along c": 7.9, "electronic permittivity in the basal plane": 12.8}, "details": {"static permittivity": "a mean over directions, with 35.2 along a and 23.8 along c of the calculated R-3 cell"}, "minus_measured": {"static permittivity": 12.4, "static permittivity along c": 11.1, "static permittivity in the basal plane": 11.4, "electronic permittivity along c": 3.82, "electronic permittivity in the basal plane": 7.6}, "vCPU_hours": 54, "longest_run": "Our DFT code, RPBE DFPT Γ-point phonons, permittivity and Born charges with their ground state (20 atoms, 242 k-points, 968-point k-mesh for the field's response in a reduced basis, spin-polarised): 1.7 h on 32 vCPUs (AMD EPYC)", "notes_on_the_results": {"notes": ["In RPBE, whose gaps are usually too narrow, the least direct gap is only 0.46 eV, so the index and the figures that follow from it may be too large."]}}], "GGAs with dispersion forces": [{"method": "revPBE+D3", "program": "our DFT code", "structure_from": "revPBE+D3", "calculation": "the dielectric response", "magnetic_order_of_its_ground_state": "antiferromagnetic", "caution": "Some of these results are doubtful; see the notes after them.", "values": {"static permittivity": 30.0, "static permittivity along c": 23.4, "static permittivity in the basal plane": 33.2, "electronic permittivity along c": 8.34, "electronic permittivity in the basal plane": 13.9}, "details": {"static permittivity": "a mean over directions, with 33.2 along a and 23.4 along c of the calculated R-3 cell"}, "minus_measured": {"static permittivity": 11.0, "static permittivity along c": 10.7, "static permittivity in the basal plane": 9.4, "electronic permittivity along c": 4.26, "electronic permittivity in the basal plane": 8.7}, "vCPU_hours": 13, "longest_run": "Our DFT code, revPBE+D3 DFPT Γ-point phonons, permittivity and Born charges with their ground state (20 atoms, 242 k-points, 968-point k-mesh for the field's response in a reduced basis, spin-polarised): 25 min on 32 vCPUs (AMD EPYC)", "notes_on_the_results": {"notes": ["In revPBE+D3, whose gaps are usually too narrow, the least direct gap is only 0.42 eV, so the index and the figures that follow from it may be too large.", "D3's coefficients change steeply with this crystal's size, which may have given it a false cell, energy, modulus or magnetic order."]}}], "meta-GGAs": [{"method": "r²SCAN+D3, with HSE06's ε∞", "program": "our DFT code", "structure_from": "r²SCAN+D3", "calculation": "the dielectric response", "magnetic_order_of_its_ground_state": "antiferromagnetic", "values": {"static permittivity": 20.2, "static permittivity along c": 15.9, "static permittivity in the basal plane": 22.3}, "details": {"static permittivity": "a mean over directions, with 22.3 along a and 15.9 along c of the calculated R-3 cell"}, "minus_measured": {"static permittivity": 1.2, "static permittivity along c": 3.2, "static permittivity in the basal plane": -1.5}, "vCPU_hours": 44, "longest_run": "Our DFT code, r²SCAN+D3 finite-difference Γ-point phonons with their ground state (20 atoms, 108 k-points, spin-polarised): 19 min on 16 vCPUs (Intel Xeon)", "time_is_shared_with": ["HSE06, on the structure from r²SCAN+D3"]}, {"method": "r²SCAN+D4, with HSE06's ε∞", "program": "our DFT code", "structure_from": "r²SCAN+D4", "calculation": "the dielectric response", "magnetic_order_of_its_ground_state": "antiferromagnetic", "values": {"static permittivity": 20.4, "static permittivity along c": 16.3, "static permittivity in the basal plane": 22.5}, "details": {"static permittivity": "a mean over directions, with 22.5 along a and 16.3 along c of the calculated R-3 cell"}, "minus_measured": {"static permittivity": 1.4, "static permittivity along c": 3.6, "static permittivity in the basal plane": -1.3}, "vCPU_hours": 44, "longest_run": "Our DFT code, r²SCAN+D4 single point with Berry-phase polarisation (20 atoms, 8×8×8 k-mesh, spin-polarised): 17 min on 16 vCPUs (Intel Xeon)", "time_is_shared_with": ["HSE06, on the structure from r²SCAN+D4"]}, {"method": "r²SCAN+rVV10, with HSE06's ε∞", "program": "our DFT code", "structure_from": "r²SCAN+rVV10", "calculation": "the dielectric response", "magnetic_order_of_its_ground_state": "antiferromagnetic", "values": {"static permittivity": 20.1, "static permittivity along c": 15.9, "static permittivity in the basal plane": 22.2}, "details": {"static permittivity": "a mean over directions, with 22.2 along a and 15.9 along c of the calculated R-3 cell"}, "minus_measured": {"static permittivity": 1.1, "static permittivity along c": 3.2, "static permittivity in the basal plane": -1.6}, "vCPU_hours": 46, "longest_run": "Our DFT code, r²SCAN+rVV10 finite-difference Γ-point phonons with their ground state (20 atoms, 108 k-points, spin-polarised): 38 min on 16 vCPUs (AMD EPYC)", "time_is_shared_with": ["HSE06, on the structure from r²SCAN+rVV10"]}, {"method": "r²SCAN, with HSE06's ε∞", "program": "our DFT code", "structure_from": "r²SCAN", "calculation": "the dielectric response", "magnetic_order_of_its_ground_state": "antiferromagnetic", "values": {"static permittivity": 20.7, "static permittivity along c": 16.3, "static permittivity in the basal plane": 22.8}, "details": {"static permittivity": "a mean over directions, with 22.8 along a and 16.3 along c of the calculated R-3 cell"}, "minus_measured": {"static permittivity": 1.7, "static permittivity along c": 3.6, "static permittivity in the basal plane": -1.0}, "vCPU_hours": 50, "longest_run": "Our DFT code, r²SCAN finite-difference Γ-point phonons with their ground state (20 atoms, 108 k-points, spin-polarised): 43 min on 16 vCPUs (Intel Xeon)", "time_is_shared_with": ["HSE06, on the structure from r²SCAN"]}], "functionals with a Hubbard U": [{"method": "PBE+U", "program": "our DFT code", "structure_from": "PBE+U", "calculation": "the dielectric response", "magnetic_order_of_its_ground_state": "antiferromagnetic", "values": {"static permittivity": 24.3, "static permittivity along c": 19.6, "static permittivity in the basal plane": 26.6, "electronic permittivity along c": 5.53, "electronic permittivity in the basal plane": 6.58}, "details": {"static permittivity": "a mean over directions, with 26.6 along a and 19.6 along c of the calculated R-3 cell"}, "minus_measured": {"static permittivity": 5.3, "static permittivity along c": 6.9, "static permittivity in the basal plane": 2.8, "electronic permittivity along c": 1.45, "electronic permittivity in the basal plane": 1.4}, "vCPU_hours": 4.8, "longest_run": "Our DFT code, PBE+U DFPT Γ-point phonons, permittivity and Born charges with their ground state (20 atoms, 81 k-points, 200-point k-mesh for the field's response in a reduced basis, spin-polarised): 18 min on 16 vCPUs (Intel Xeon)"}, {"method": "r²SCAN+U with independent particles and r²SCAN+U's gap", "program": "our DFT code", "structure_from": "r²SCAN+U", "calculation": "an absorption spectrum", "magnetic_order_of_its_ground_state": "antiferromagnetic", "qualified_as": {"electronic permittivity": "a mean over directions"}, "values": {"electronic permittivity": 5.67}, "vCPU_hours": 5.0, "longest_run": "Our DFT code, r²SCAN+U single point with independent-particle optics (20 atoms, 256 k-points, 90 empty bands, spin-polarised): 18 min on 16 vCPUs (AMD EPYC)"}, {"method": "r²SCAN+U, with HSE06's ε∞", "program": "our DFT code", "structure_from": "r²SCAN+U", "calculation": "the dielectric response", "magnetic_order_of_its_ground_state": "antiferromagnetic", "values": {"static permittivity": 19.7, "static permittivity along c": 16.2, "static permittivity in the basal plane": 21.5}, "details": {"static permittivity": "a mean over directions, with 21.5 along a and 16.2 along c of the calculated R-3 cell"}, "minus_measured": {"static permittivity": 0.7, "static permittivity along c": 3.5, "static permittivity in the basal plane": -2.3}, "vCPU_hours": 33, "longest_run": "Our DFT code, r²SCAN+U finite-difference Γ-point phonons with their ground state (20 atoms, 81 k-points, spin-polarised): 20 min on 16 vCPUs (AMD EPYC)", "time_is_shared_with": ["HSE06, on the structure from r²SCAN+U"]}], "hybrid functionals": [{"method": "B3LYP", "program": "our DFT code", "structure_from": "B3LYP", "calculation": "the dielectric response", "magnetic_order_of_its_ground_state": "antiferromagnetic", "values": {"static permittivity": 22.3, "static permittivity along c": 18.1, "static permittivity in the basal plane": 24.4, "electronic permittivity along c": 4.72, "electronic permittivity in the basal plane": 5.57}, "details": {"static permittivity": "a mean over directions, with 24.4 along a and 18.1 along c of the calculated R-3 cell"}, "minus_measured": {"static permittivity": 3.3, "static permittivity along c": 5.4, "static permittivity in the basal plane": 0.6, "electronic permittivity along c": 0.64, "electronic permittivity in the basal plane": 0.39}, "vCPU_hours": 40, "longest_run": "Our DFT code, B3LYP DFPT Γ-point phonons with their ground state (20 atoms, 25 k-points, spin-polarised): 51 min on 32 vCPUs (Intel Xeon)"}, {"method": "HSE06", "program": "our DFT code", "structure_from": "HSE06", "calculation": "the dielectric response", "magnetic_order_of_its_ground_state": "antiferromagnetic", "values": {"static permittivity": 20.4, "static permittivity along c": 16.6, "static permittivity in the basal plane": 22.3, "electronic permittivity along c": 4.61, "electronic permittivity in the basal plane": 5.37}, "details": {"static permittivity": "a mean over directions, with 22.3 along a and 16.6 along c of the calculated R-3 cell"}, "minus_measured": {"static permittivity": 1.4, "static permittivity along c": 3.9, "static permittivity in the basal plane": -1.5, "electronic permittivity along c": 0.53, "electronic permittivity in the basal plane": 0.19}, "vCPU_hours": 27, "longest_run": "Our DFT code, HSE06 DFPT Γ-point phonons with their ground state (20 atoms, 25 k-points, spin-polarised): 39 min on 32 vCPUs (AMD EPYC)"}, {"method": "HSE06+D3", "program": "our DFT code", "structure_from": "HSE06+D3", "calculation": "the dielectric response", "magnetic_order_of_its_ground_state": "antiferromagnetic", "caution": "Some of these results are doubtful; see the notes after them.", "values": {"static permittivity": 19.2, "static permittivity along c": 15.5, "static permittivity in the basal plane": 21.1, "electronic permittivity along c": 4.66, "electronic permittivity in the basal plane": 5.43}, "details": {"static permittivity": "a mean over directions, with 21.1 along a and 15.5 along c of the calculated R-3 cell"}, "minus_measured": {"static permittivity": 0.2, "static permittivity along c": 2.8, "static permittivity in the basal plane": -2.7, "electronic permittivity along c": 0.58, "electronic permittivity in the basal plane": 0.25}, "vCPU_hours": 52, "longest_run": "Our DFT code, HSE06+D3 DFPT Γ-point phonons with their ground state (20 atoms, 25 k-points, spin-polarised): 72 min on 32 vCPUs (Intel Xeon)", "notes_on_the_results": {"notes": ["D3's coefficients change steeply with this crystal's size, which may have given it a false cell, energy, modulus or magnetic order."]}}, {"method": "HSE06, on the structure from r²SCAN", "program": "our DFT code", "structure_from": "r²SCAN", "calculation": "the dielectric response", "magnetic_order_of_its_ground_state": "antiferromagnetic", "values": {"electronic permittivity along c": 4.71, "electronic permittivity in the basal plane": 5.51}, "minus_measured": {"electronic permittivity along c": 0.63, "electronic permittivity in the basal plane": 0.33}, "vCPU_hours": 8.7, "longest_run": "Our DFT code, HSE06 DFPT permittivity and Born charges with their ground state (20 atoms, 49 k-points, spin-polarised): 14 min on 32 vCPUs (AMD EPYC)", "time_is_shared_with": ["r²SCAN, with HSE06's ε∞"]}, {"method": "HSE06, on the structure from r²SCAN+D3", "program": "our DFT code", "structure_from": "r²SCAN+D3", "calculation": "the dielectric response", "magnetic_order_of_its_ground_state": "antiferromagnetic", "values": {"electronic permittivity along c": 4.74, "electronic permittivity in the basal plane": 5.54}, "minus_measured": {"electronic permittivity along c": 0.66, "electronic permittivity in the basal plane": 0.36}, "vCPU_hours": 9.0, "longest_run": "Our DFT code, HSE06 DFPT permittivity and Born charges with their ground state (20 atoms, 49 k-points, spin-polarised): 13 min on 32 vCPUs (AMD EPYC)", "time_is_shared_with": ["r²SCAN+D3, with HSE06's ε∞"]}, {"method": "HSE06, on the structure from r²SCAN+D4", "program": "our DFT code", "structure_from": "r²SCAN+D4", "calculation": "the dielectric response", "magnetic_order_of_its_ground_state": "antiferromagnetic", "values": {"electronic permittivity along c": 4.72, "electronic permittivity in the basal plane": 5.52}, "minus_measured": {"electronic permittivity along c": 0.64, "electronic permittivity in the basal plane": 0.34}, "vCPU_hours": 8.3, "longest_run": "Our DFT code, HSE06 DFPT permittivity and Born charges with their ground state (20 atoms, 49 k-points, spin-polarised): 13 min on 32 vCPUs (AMD EPYC)", "time_is_shared_with": ["r²SCAN+D4, with HSE06's ε∞"]}, {"method": "HSE06, on the structure from r²SCAN+rVV10", "program": "our DFT code", "structure_from": "r²SCAN+rVV10", "calculation": "the dielectric response", "magnetic_order_of_its_ground_state": "antiferromagnetic", "values": {"electronic permittivity along c": 4.74, "electronic permittivity in the basal plane": 5.54}, "minus_measured": {"electronic permittivity along c": 0.66, "electronic permittivity in the basal plane": 0.36}, "vCPU_hours": 8.1, "longest_run": "Our DFT code, HSE06 DFPT permittivity and Born charges with their ground state (20 atoms, 49 k-points, spin-polarised): 12 min on 32 vCPUs (AMD EPYC)", "time_is_shared_with": ["r²SCAN+rVV10, with HSE06's ε∞"]}, {"method": "HSE06, on the structure from r²SCAN+U", "program": "our DFT code", "structure_from": "r²SCAN+U", "calculation": "the dielectric response", "magnetic_order_of_its_ground_state": "antiferromagnetic", "values": {"electronic permittivity along c": 4.64, "electronic permittivity in the basal plane": 5.42}, "minus_measured": {"electronic permittivity along c": 0.56, "electronic permittivity in the basal plane": 0.24}, "vCPU_hours": 9.4, "longest_run": "Our DFT code, HSE06 DFPT permittivity and Born charges with their ground state (20 atoms, 25 k-points, spin-polarised): 17 min on 32 vCPUs (AMD EPYC)", "time_is_shared_with": ["r²SCAN+U, with HSE06's ε∞"]}, {"method": "HSEsol", "program": "our DFT code", "structure_from": "HSEsol", "calculation": "the dielectric response", "magnetic_order_of_its_ground_state": "antiferromagnetic", "values": {"static permittivity": 19.5, "static permittivity along c": 15.7, "static permittivity in the basal plane": 21.4, "electronic permittivity along c": 4.78, "electronic permittivity in the basal plane": 5.54}, "details": {"static permittivity": "a mean over directions, with 21.4 along a and 15.7 along c of the calculated R-3 cell"}, "minus_measured": {"static permittivity": 0.5, "static permittivity along c": 3.0, "static permittivity in the basal plane": -2.4, "electronic permittivity along c": 0.7, "electronic permittivity in the basal plane": 0.36}, "vCPU_hours": 40, "longest_run": "Our DFT code, HSEsol DFPT Γ-point phonons with their ground state (20 atoms, 25 k-points, spin-polarised): 1.9 h on 16 vCPUs (AMD EPYC)"}, {"method": "PBE0", "program": "our DFT code", "structure_from": "PBE0", "calculation": "the dielectric response", "magnetic_order_of_its_ground_state": "antiferromagnetic", "values": {"static permittivity": 20.4, "static permittivity along c": 16.5, "static permittivity in the basal plane": 22.3, "electronic permittivity along c": 4.57, "electronic permittivity in the basal plane": 5.33}, "details": {"static permittivity": "a mean over directions, with 22.3 along a and 16.5 along c of the calculated R-3 cell"}, "minus_measured": {"static permittivity": 1.4, "static permittivity along c": 3.8, "static permittivity in the basal plane": -1.5, "electronic permittivity along c": 0.49, "electronic permittivity in the basal plane": 0.15}, "vCPU_hours": 38, "longest_run": "Our DFT code, PBE0 DFPT Γ-point phonons with their ground state (20 atoms, 25 k-points, spin-polarised): 51 min on 32 vCPUs (Intel Xeon)"}, {"method": "r²SCAN+U with independent particles and HSE06's gap", "program": "our DFT code", "structure_from": "r²SCAN+U", "calculation": "an absorption spectrum", "magnetic_order_of_its_ground_state": "antiferromagnetic", "qualified_as": {"electronic permittivity": "a mean over directions"}, "values": {"electronic permittivity": 5.18}, "vCPU_hours": 4.8, "longest_run": "Our DFT code, r²SCAN+U single point with independent-particle optics (20 atoms, 256 k-points, 90 empty bands, spin-polarised): 16 min on 16 vCPUs (AMD EPYC)"}], "GW and the Bethe–Salpeter equation": [{"method": "r²SCAN+U with independent particles and G₀W₀'s gap", "program": "Our DFT code; VASP 6.6.1", "structure_from": "r²SCAN+U", "calculation": "an absorption spectrum", "magnetic_order_of_its_ground_state": "antiferromagnetic", "qualified_as": {"electronic permittivity": "a mean over directions"}, "values": {"electronic permittivity": 5.96}, "vCPU_hours": 32, "longest_run": "Our DFT code, r²SCAN+U single point with independent-particle optics (20 atoms, 256 k-points, 90 empty bands, spin-polarised): 28 min on 16 vCPUs (Intel Xeon)"}]}, "without_a_value": [{"methods": ["the dielectric response, on PBE in our DFT code"], "why": "It ran, and gave no value of this that we count. Its report says: This tool's values are printed only as calculated, and are too unsure to count as results. In PBE the least direct gap is only 0.22 eV, which is under the limit that we set for relying on the response to a field."}, {"methods": ["the dielectric response, on PBE+D3 in our DFT code"], "why": "It ran, and gave no value of this that we count. Its report says: This tool's values are printed only as calculated, and are too unsure to count as results. In PBE+D3 the least direct gap is only 0.18 eV, which is under the limit that we set for relying on the response to a field."}, {"methods": ["the dielectric response, on r²SCANh in our DFT code"], "why": "It ran, and gave no value of this that we count. Its report says: A magnet's response isn't set up here in r²SCANh."}, {"methods": ["the dielectric response, on r²SCAN0 in our DFT code"], "why": "It ran, and gave no value of this that we count. Its report says: A magnet's response isn't set up here in r²SCAN0."}, {"methods": ["the dielectric response, on LDA in our DFT code"], "why": "Our set-up doesn't run it: A permittivity needs an insulator, and this crystal has no gap, or almost none. That goes by its ground state in LDA, and not by the real crystal."}, {"methods": ["the dielectric response, on PBEsol in our DFT code"], "why": "Our set-up doesn't run it: A permittivity needs an insulator, and this crystal has no gap, or almost none. That goes by its ground state in PBEsol, and not by the real crystal."}, {"methods": ["the electrons' response (functional: pbesol)"], "why": "It ran, and gave no value of this that we count. Its report says: Electronic permittivity: no result. In PBEsol this magnet came out with no gap, or almost none. Its states weren't searched in that functional, so that needn't be the lowest."}, {"methods": ["the electrons' response (functional: r2scan)"], "why": "Our set-up doesn't run it: The response to a field isn't set up here in r²SCAN for a magnet."}]}